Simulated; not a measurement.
{"formula": "CsGeB3O7", "space_group": "Pna2_1", "property": "cell", "units": {"volume": "Å³ per atom", "a": "Å", "b": "Å", "c": "Å"}, "notes": ["The measured volume is a single paper's, mostly at room temperature, and other papers' can differ from it by 1 or 2%.", "A calculated cell leaves out zero-point and thermal expansion, unless its method names them.", "The starting structure is a measured one from the Crystallography Open Database, with 48 atoms in the primitive cell.", "A method without structure_from relaxed the crystal itself. Its time sums all of its runs on this crystal, with any search of magnetic orders. A method with structure_from starts from that ground state, whose runs its time leaves out, and so does one with relaxed_again_from, which then relaxes the crystal by its own method. Runs on elements and free atoms, which many crystals share, are mostly left out too. Machines differ, so like runs' times can differ severalfold. K-points are counted before symmetry."], "measured": [{"quantity": "volume", "value": 13.69, "conditions": "at an unlisted temperature", "source": "Kong et al., Inorganic Chemistry, 2008; COD 4306484"}, {"quantity": "a", "value": 9.542, "conditions": "at an unlisted temperature", "source": "Kong et al., Inorganic Chemistry, 2008; COD 4306484"}, {"quantity": "b", "value": 9.823, "conditions": "at an unlisted temperature", "source": "Kong et al., Inorganic Chemistry, 2008; COD 4306484"}, {"quantity": "c", "value": 7.009, "conditions": "at an unlisted temperature", "source": "Kong et al., Inorganic Chemistry, 2008; COD 4306484"}], "calculated": {"the local density approximation": [{"method": "LDA", "program": "our DFT code", "values": {"volume": 12.94, "a": 9.413, "b": 9.487, "c": 6.955}, "minus_measured": {"volume": -0.75, "a": -0.129, "b": -0.336, "c": -0.054}, "volume_above_measured_percent": -5.5, "vCPU_hours": 0.85, "longest_run": "Our DFT code, LDA single point (48 atoms, 16 k-points, spin-polarised): 2.7 min on 4 vCPUs (Intel Xeon)"}], "GGAs": [{"method": "AM05", "program": "VASP 6.6.1", "values": {"volume": 14.35, "a": 9.638, "b": 10.148, "c": 7.044}, "minus_measured": {"volume": 0.66, "a": 0.096, "b": 0.325, "c": 0.035}, "volume_above_measured_percent": 4.9}, {"method": "BLYP", "program": "our DFT code", "values": {"volume": 15.46, "a": 9.789, "b": 10.604, "c": 7.149}, "minus_measured": {"volume": 1.77, "a": 0.247, "b": 0.781, "c": 0.14}, "volume_above_measured_percent": 12.9, "vCPU_hours": 1.3, "longest_run": "Our DFT code, BLYP single point (48 atoms, 16 k-points, spin-polarised): 3.0 min on 4 vCPUs (Intel Xeon)"}, {"method": "PBE", "program": "VASP 6.6.1", "values": {"volume": 14.66, "a": 9.703, "b": 10.236, "c": 7.084}, "minus_measured": {"volume": 0.97, "a": 0.161, "b": 0.413, "c": 0.075}, "volume_above_measured_percent": 7.1}, {"method": "PBE", "program": "our DFT code", "values": {"volume": 14.68, "a": 9.707, "b": 10.238, "c": 7.091}, "minus_measured": {"volume": 0.99, "a": 0.165, "b": 0.415, "c": 0.082}, "volume_above_measured_percent": 7.3, "vCPU_hours": 0.97, "longest_run": "Our DFT code, PBE single point (48 atoms, 16 k-points, spin-polarised): 2.9 min on 4 vCPUs (Intel Xeon)"}, {"method": "PBEsol", "program": "our DFT code", "values": {"volume": 13.78, "a": 9.581, "b": 9.837, "c": 7.02}, "minus_measured": {"volume": 0.09, "a": 0.039, "b": 0.014, "c": 0.011}, "volume_above_measured_percent": 0.7, "vCPU_hours": 1.0, "longest_run": "Our DFT code, PBEsol single point (48 atoms, 16 k-points, spin-polarised): 3.0 min on 4 vCPUs (Intel Xeon)"}, {"method": "PBEsol", "program": "VASP 6.6.1", "values": {"volume": 13.77, "a": 9.578, "b": 9.84, "c": 7.013}, "minus_measured": {"volume": 0.08, "a": 0.036, "b": 0.017, "c": 0.004}, "volume_above_measured_percent": 0.6}, {"method": "revPBE", "program": "our DFT code", "values": {"volume": 15.64, "a": 9.817, "b": 10.711, "c": 7.141}, "minus_measured": {"volume": 1.95, "a": 0.275, "b": 0.888, "c": 0.132}, "volume_above_measured_percent": 14.3, "vCPU_hours": 0.75, "longest_run": "Our DFT code, revPBE single point (48 atoms, 16 k-points, spin-polarised): 1.8 min on 4 vCPUs (Intel Xeon)"}, {"method": "RPBE", "program": "our DFT code", "values": {"volume": 15.8, "a": 9.841, "b": 10.764, "c": 7.159}, "minus_measured": {"volume": 2.11, "a": 0.299, "b": 0.941, "c": 0.15}, "volume_above_measured_percent": 15.4, "vCPU_hours": 1.2, "longest_run": "Our DFT code, RPBE single point (48 atoms, 16 k-points, spin-polarised): 3.0 min on 4 vCPUs (Intel Xeon)"}], "GGAs with dispersion forces": [{"method": "BEEF-vdW", "program": "VASP 6.6.1", "values": {"volume": 14.67, "a": 9.729, "b": 10.187, "c": 7.103}, "minus_measured": {"volume": 0.98, "a": 0.187, "b": 0.364, "c": 0.094}, "volume_above_measured_percent": 7.1}, {"method": "optB86b-vdW", "program": "VASP 6.6.1", "values": {"volume": 13.63, "a": 9.578, "b": 9.711, "c": 7.031}, "minus_measured": {"volume": -0.06, "a": 0.036, "b": -0.112, "c": 0.022}, "volume_above_measured_percent": -0.4}, {"method": "optB88-vdW", "program": "VASP 6.6.1", "values": {"volume": 13.68, "a": 9.588, "b": 9.728, "c": 7.042}, "minus_measured": {"volume": -0.01, "a": 0.046, "b": -0.095, "c": 0.033}, "volume_above_measured_percent": 0.0}, {"method": "PBE+D3", "program": "our DFT code", "values": {"volume": 13.95, "a": 9.63, "b": 9.861, "c": 7.052}, "minus_measured": {"volume": 0.26, "a": 0.088, "b": 0.038, "c": 0.043}, "volume_above_measured_percent": 1.9, "vCPU_hours": 0.97, "longest_run": "Our DFT code, PBE+D3 single point (48 atoms, 16 k-points, spin-polarised): 2.9 min on 4 vCPUs (Intel Xeon)"}, {"method": "rev-vdW-DF2", "program": "VASP 6.6.1", "values": {"volume": 13.69, "a": 9.584, "b": 9.739, "c": 7.037}, "minus_measured": {"volume": 0.0, "a": 0.042, "b": -0.084, "c": 0.028}, "volume_above_measured_percent": 0.0}, {"method": "revPBE+D3", "program": "our DFT code", "values": {"volume": 14.14, "a": 9.688, "b": 9.914, "c": 7.067}, "minus_measured": {"volume": 0.45, "a": 0.146, "b": 0.091, "c": 0.058}, "volume_above_measured_percent": 3.3, "vCPU_hours": 0.67, "longest_run": "Our DFT code, revPBE+D3 single point (48 atoms, 16 k-points, spin-polarised): 1.8 min on 4 vCPUs (Intel Xeon)"}, {"method": "rVV10", "program": "VASP 6.6.1", "values": {"volume": 13.78, "a": 9.607, "b": 9.744, "c": 7.064}, "minus_measured": {"volume": 0.09, "a": 0.065, "b": -0.079, "c": 0.055}, "volume_above_measured_percent": 0.6}, {"method": "vdW-DF-cx", "program": "VASP 6.6.1", "values": {"volume": 13.65, "a": 9.584, "b": 9.73, "c": 7.027}, "minus_measured": {"volume": -0.04, "a": 0.042, "b": -0.093, "c": 0.018}, "volume_above_measured_percent": -0.3}, {"method": "vdW-DF2", "program": "VASP 6.6.1", "values": {"volume": 14.53, "a": 9.751, "b": 10.011, "c": 7.144}, "minus_measured": {"volume": 0.84, "a": 0.209, "b": 0.188, "c": 0.135}, "volume_above_measured_percent": 6.1}, {"method": "vdW-DF3-opt2", "program": "VASP 6.6.1", "values": {"volume": 13.57, "a": 9.564, "b": 9.69, "c": 7.027}, "minus_measured": {"volume": -0.12, "a": 0.022, "b": -0.133, "c": 0.018}, "volume_above_measured_percent": -0.9}], "meta-GGAs": [{"method": "LAK", "program": "VASP 6.6.1", "values": {"volume": 13.84, "a": 9.624, "b": 9.798, "c": 7.044}, "minus_measured": {"volume": 0.15, "a": 0.082, "b": -0.025, "c": 0.035}, "volume_above_measured_percent": 1.1}, {"method": "MS2", "program": "VASP 6.6.1", "values": {"volume": 13.84, "a": 9.602, "b": 9.885, "c": 6.999}, "minus_measured": {"volume": 0.15, "a": 0.06, "b": 0.062, "c": -0.01}, "volume_above_measured_percent": 1.1}, {"method": "revTPSS", "program": "VASP 6.6.1", "values": {"volume": 14.31, "a": 9.682, "b": 10.047, "c": 7.059}, "minus_measured": {"volume": 0.62, "a": 0.14, "b": 0.224, "c": 0.05}, "volume_above_measured_percent": 4.5}, {"method": "r²SCAN", "program": "our DFT code", "values": {"volume": 13.8, "a": 9.58, "b": 9.855, "c": 7.018}, "minus_measured": {"volume": 0.11, "a": 0.038, "b": 0.032, "c": 0.009}, "volume_above_measured_percent": 0.9, "vCPU_hours": 0.48, "longest_run": "Our DFT code, r²SCAN single point with band energies (48 atoms, 16 k-points, bands at 47 k-points): 32 s on 16 vCPUs (AMD EPYC)"}, {"method": "r²SCAN", "program": "VASP 6.6.1", "values": {"volume": 13.83, "a": 9.608, "b": 9.846, "c": 7.016}, "minus_measured": {"volume": 0.14, "a": 0.066, "b": 0.023, "c": 0.007}, "volume_above_measured_percent": 1.0}, {"method": "r²SCAN", "program": "ABINIT 10.8.3", "values": {"volume": 13.86, "a": 9.592, "b": 9.866, "c": 7.03}, "minus_measured": {"volume": 0.17, "a": 0.05, "b": 0.043, "c": 0.021}, "volume_above_measured_percent": 1.3}, {"method": "r²SCAN+D3", "program": "our DFT code", "values": {"volume": 13.53, "a": 9.538, "b": 9.729, "c": 6.998}, "minus_measured": {"volume": -0.16, "a": -0.004, "b": -0.094, "c": -0.011}, "volume_above_measured_percent": -1.1, "vCPU_hours": 1.0, "longest_run": "Our DFT code, r²SCAN+D3 relaxation (48 atoms, 16 k-points, 7 steps): 88 s on 16 vCPUs (Intel Xeon)"}, {"method": "r²SCAN+D4", "program": "our DFT code", "values": {"volume": 13.57, "a": 9.546, "b": 9.747, "c": 7.001}, "minus_measured": {"volume": -0.12, "a": 0.004, "b": -0.076, "c": -0.008}, "volume_above_measured_percent": -0.8, "vCPU_hours": 1.0, "longest_run": "Our DFT code, r²SCAN+D4 single point with band energies (48 atoms, 16 k-points, bands at 47 k-points): 90 s on 16 vCPUs (Intel Xeon)"}, {"method": "r²SCAN+rVV10", "program": "our DFT code", "values": {"volume": 13.38, "a": 9.524, "b": 9.652, "c": 6.988}, "minus_measured": {"volume": -0.31, "a": -0.018, "b": -0.171, "c": -0.021}, "volume_above_measured_percent": -2.2, "vCPU_hours": 0.76, "longest_run": "Our DFT code, r²SCAN+rVV10 single point with band energies (48 atoms, 16 k-points, bands at 54 k-points): 54 s on 16 vCPUs (Intel Xeon)"}, {"method": "SCAN", "program": "VASP 6.6.1", "values": {"volume": 13.67, "a": 9.573, "b": 9.792, "c": 7.002}, "minus_measured": {"volume": -0.02, "a": 0.031, "b": -0.031, "c": -0.007}, "volume_above_measured_percent": -0.1}], "hybrid functionals": [{"method": "B3LYP", "program": "our DFT code", "values": {"volume": 14.83, "a": 9.681, "b": 10.383, "c": 7.084}, "minus_measured": {"volume": 1.14, "a": 0.139, "b": 0.56, "c": 0.075}, "volume_above_measured_percent": 8.4, "vCPU_hours": 2.0, "longest_run": "Our DFT code, B3LYP relaxation (48 atoms, 8 k-points, 8 steps): 2.8 min on 16 vCPUs (AMD EPYC)"}, {"method": "HSE06", "program": "our DFT code", "values": {"volume": 14.25, "a": 9.616, "b": 10.111, "c": 7.034}, "minus_measured": {"volume": 0.56, "a": 0.074, "b": 0.288, "c": 0.025}, "volume_above_measured_percent": 4.1, "vCPU_hours": 1.9, "longest_run": "Our DFT code, HSE06 relaxation (48 atoms, 8 k-points, 7 steps): 96 s on 16 vCPUs (AMD EPYC)"}, {"method": "HSE06", "program": "VASP 6.6.1", "values": {"volume": 14.22, "a": 9.615, "b": 10.103, "c": 7.028}, "minus_measured": {"volume": 0.53, "a": 0.073, "b": 0.28, "c": 0.019}, "volume_above_measured_percent": 3.9}, {"method": "HSE06+D3", "program": "our DFT code", "values": {"volume": 13.49, "a": 9.522, "b": 9.724, "c": 6.993}, "minus_measured": {"volume": -0.2, "a": -0.02, "b": -0.099, "c": -0.016}, "volume_above_measured_percent": -1.4, "vCPU_hours": 2.9, "longest_run": "Our DFT code, r²SCAN+rVV10 single point with band energies (48 atoms, 16 k-points, bands at 54 k-points): 3.1 min on 16 vCPUs (Intel Xeon)"}, {"method": "HSEsol", "program": "our DFT code", "values": {"volume": 13.6, "a": 9.523, "b": 9.817, "c": 6.985}, "minus_measured": {"volume": -0.09, "a": -0.019, "b": -0.006, "c": -0.024}, "volume_above_measured_percent": -0.6, "vCPU_hours": 9.4, "longest_run": "Our DFT code, HSEsol relaxation (48 atoms, 8 k-points, 7 steps): 27 min on 16 vCPUs (Intel Xeon)"}, {"method": "PBE0", "program": "our DFT code", "values": {"volume": 14.22, "a": 9.614, "b": 10.101, "c": 7.032}, "minus_measured": {"volume": 0.53, "a": 0.072, "b": 0.278, "c": 0.023}, "volume_above_measured_percent": 3.9, "vCPU_hours": 2.6, "longest_run": "Our DFT code, PBE0 relaxation (48 atoms, 8 k-points, 8 steps): 3.4 min on 16 vCPUs (AMD EPYC)"}, {"method": "r²SCAN0", "program": "our DFT code", "values": {"volume": 13.66, "a": 9.536, "b": 9.84, "c": 6.99}, "minus_measured": {"volume": -0.03, "a": -0.006, "b": 0.017, "c": -0.019}, "volume_above_measured_percent": -0.2, "vCPU_hours": 2.4, "longest_run": "Our DFT code, r²SCAN0 relaxation (48 atoms, 8 k-points, 6 steps): 4.1 min on 16 vCPUs (Intel Xeon)"}, {"method": "r²SCANh", "program": "our DFT code", "values": {"volume": 13.74, "a": 9.562, "b": 9.844, "c": 7.006}, "minus_measured": {"volume": 0.05, "a": 0.02, "b": 0.021, "c": -0.003}, "volume_above_measured_percent": 0.4, "vCPU_hours": 2.7, "longest_run": "Our DFT code, r²SCANh relaxation (48 atoms, 8 k-points, 5 steps): 3.6 min on 16 vCPUs (Intel Xeon)"}]}, "without_a_value": [{"methods": ["r²SCAN-L in VASP"], "why": "Our set-up doesn't run it."}, {"methods": ["OFR2 in VASP"], "why": "Our set-up doesn't run it."}]}